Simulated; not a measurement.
{"formula": "Sr(NO3)2", "space_group": "Pa-3", "property": "permittivity and refractive index", "units": {}, "notes": ["A static permittivity can change greatly with temperature where a phonon is soft.", "An index that is measured with visible or near-infrared light lies above its long-wavelength limit, and the more so the nearer the light is to the gap.", "The starting structure is a measured one from the Crystallography Open Database, with 36 atoms in the primitive cell.", "A method without structure_from relaxed the crystal itself. Its time sums all of its runs on this crystal, with any search of magnetic orders. A method with structure_from starts from that ground state, whose runs its time leaves out, and so does one with relaxed_again_from, which then relaxes the crystal by its own method. Runs on elements and free atoms, which many crystals share, are mostly left out too. Machines differ, so like runs' times can differ severalfold. K-points are counted before symmetry."], "measured": [{"quantity": "static permittivity", "value": 5.33, "conditions": "at 292 K, by dielectric measurement at 200 kHz", "source": "quoted by Young and Frederikse, Journal of Physical and Chemical Reference Data, 1973"}, {"quantity": "refractive index", "value": 1.587, "source": "Swanson and Tatge, 1953"}], "calculated": {"the local density approximation": [{"method": "LDA", "program": "our DFT code", "structure_from": "LDA", "calculation": "the dielectric response", "qualified_as": {"refractive index": "of the electrons alone, at long wavelengths; where the measurement's wavelength isn't given"}, "values": {"static permittivity": 5.6, "refractive index": 1.65}, "minus_measured": {"static permittivity": 0.27}, "vCPU_hours": 0.4, "longest_run": "Our DFT code, LDA DFPT Γ-point phonons, permittivity and Born charges with their ground state (36 atoms, 3×3×3 k-mesh): 89 s on 16 vCPUs (AMD EPYC)"}], "GGAs": [{"method": "BLYP", "program": "our DFT code", "structure_from": "BLYP", "calculation": "the dielectric response", "qualified_as": {"refractive index": "of the electrons alone, at long wavelengths; where the measurement's wavelength isn't given"}, "values": {"static permittivity": 7.56, "refractive index": 1.56}, "minus_measured": {"static permittivity": 2.23}, "vCPU_hours": 0.44, "longest_run": "Our DFT code, BLYP DFPT Γ-point phonons, permittivity and Born charges with their ground state (36 atoms, 3×3×3 k-mesh): 98 s on 16 vCPUs (AMD EPYC)"}, {"method": "PBE", "program": "our DFT code", "structure_from": "PBE", "calculation": "the dielectric response", "qualified_as": {"refractive index": "of the electrons alone, at long wavelengths; where the measurement's wavelength isn't given"}, "values": {"static permittivity": 7.07, "refractive index": 1.58}, "minus_measured": {"static permittivity": 1.74}, "vCPU_hours": 0.41, "longest_run": "Our DFT code, PBE DFPT Γ-point phonons, permittivity and Born charges with their ground state (36 atoms, 3×3×3 k-mesh): 93 s on 16 vCPUs (AMD EPYC)"}, {"method": "PBEsol", "program": "our DFT code", "structure_from": "PBEsol", "calculation": "the dielectric response", "qualified_as": {"refractive index": "of the electrons alone, at long wavelengths; where the measurement's wavelength isn't given"}, "values": {"static permittivity": 6.34, "refractive index": 1.62}, "minus_measured": {"static permittivity": 1.01}, "vCPU_hours": 0.62, "longest_run": "Our DFT code, PBEsol DFPT Γ-point phonons, permittivity and Born charges with their ground state (36 atoms, 3×3×3 k-mesh): 2.3 min on 16 vCPUs (Intel Xeon)"}, {"method": "PBEsol, on the structure from r²SCAN, of the electrons alone, at long wavelengths", "program": "our DFT code", "structure_from": "r²SCAN", "calculation": "the electrons' response", "qualified_as": {"refractive index": "where the measurement's wavelength isn't given"}, "values": {"refractive index": 1.61}, "vCPU_hours": 0.12, "longest_run": "Our DFT code, PBEsol DFPT permittivity and Born charges with their ground state (36 atoms, 3×3×3 k-mesh): 27 s on 16 vCPUs (AMD EPYC)"}, {"method": "revPBE, of the electrons alone, at long wavelengths", "program": "our DFT code", "structure_from": "revPBE", "calculation": "the dielectric response", "qualified_as": {"refractive index": "where the measurement's wavelength isn't given"}, "values": {"refractive index": 1.54}, "vCPU_hours": 1.1, "longest_run": "Our DFT code, revPBE DFPT Γ-point phonons, permittivity and Born charges with their ground state (36 atoms, 3×3×3 k-mesh): 4.0 min on 16 vCPUs (Intel Xeon)"}, {"method": "RPBE, of the electrons alone, at long wavelengths", "program": "our DFT code", "structure_from": "RPBE", "calculation": "the dielectric response", "qualified_as": {"refractive index": "where the measurement's wavelength isn't given"}, "values": {"refractive index": 1.53}, "vCPU_hours": 0.55, "longest_run": "Our DFT code, RPBE DFPT Γ-point phonons, permittivity and Born charges with their ground state (36 atoms, 3×3×3 k-mesh): 2.0 min on 16 vCPUs (AMD EPYC)"}], "GGAs with dispersion forces": [{"method": "PBE+D3", "program": "our DFT code", "structure_from": "PBE+D3", "calculation": "the dielectric response", "qualified_as": {"refractive index": "of the electrons alone, at long wavelengths; where the measurement's wavelength isn't given"}, "values": {"static permittivity": 6.36, "refractive index": 1.6}, "minus_measured": {"static permittivity": 1.03}, "vCPU_hours": 0.43, "longest_run": "Our DFT code, PBE+D3 DFPT Γ-point phonons, permittivity and Born charges with their ground state (36 atoms, 3×3×3 k-mesh): 96 s on 16 vCPUs (AMD EPYC)"}, {"method": "revPBE+D3", "program": "our DFT code", "structure_from": "revPBE+D3", "calculation": "the dielectric response", "qualified_as": {"refractive index": "of the electrons alone, at long wavelengths; where the measurement's wavelength isn't given"}, "values": {"static permittivity": 6.73, "refractive index": 1.58}, "minus_measured": {"static permittivity": 1.4}, "vCPU_hours": 0.44, "longest_run": "Our DFT code, revPBE+D3 DFPT Γ-point phonons, permittivity and Born charges with their ground state (36 atoms, 3×3×3 k-mesh): 1.7 min on 16 vCPUs (AMD EPYC)"}], "meta-GGAs": [{"method": "r²SCAN", "program": "our DFT code", "structure_from": "r²SCAN", "calculation": "the dielectric response", "qualified_as": {"refractive index": "of the electrons alone, at long wavelengths; where the measurement's wavelength isn't given"}, "values": {"static permittivity": 5.64, "refractive index": 1.57}, "minus_measured": {"static permittivity": 0.31}, "vCPU_hours": 2.2, "longest_run": "Our DFT code, r²SCAN DFPT Γ-point phonons, permittivity and Born charges with their ground state (36 atoms, 3×3×3 k-mesh): 8.3 min on 16 vCPUs (Intel Xeon)"}, {"method": "r²SCAN", "program": "VASP 6.6.1", "structure_from": "r²SCAN", "calculation": "the dielectric response", "qualified_as": {"refractive index": "of the electrons alone, at long wavelengths; where the measurement's wavelength isn't given"}, "notes": ["VASP calculated the response to a field from finite fields, and the vibrations at Γ from displacements in r²SCAN, for the crystal as our DFT code relaxed it."], "values": {"static permittivity": 5.67, "refractive index": 1.57}, "minus_measured": {"static permittivity": 0.34}}, {"method": "r²SCAN with independent particles and r²SCAN's gap, at 589 nm", "program": "our DFT code", "structure_from": "r²SCAN", "calculation": "an absorption spectrum", "qualified_as": {"refractive index": "where the measurement's wavelength isn't given"}, "values": {"refractive index": 1.76}, "vCPU_hours": 0.38, "longest_run": "Our DFT code, r²SCAN single point with independent-particle optics (36 atoms, 54 k-points, 123 empty bands): 5.3 min on 4 vCPUs (AMD EPYC)", "time_is_shared_with": ["r²SCAN with independent particles and r²SCAN's gap, at long wavelengths"]}, {"method": "r²SCAN with independent particles and r²SCAN's gap, at long wavelengths", "program": "our DFT code", "structure_from": "r²SCAN", "calculation": "an absorption spectrum", "qualified_as": {"refractive index": "where the measurement's wavelength isn't given"}, "values": {"refractive index": 1.71}, "vCPU_hours": 0.38, "longest_run": "Our DFT code, r²SCAN single point with independent-particle optics (36 atoms, 54 k-points, 123 empty bands): 5.3 min on 4 vCPUs (AMD EPYC)", "time_is_shared_with": ["r²SCAN with independent particles and r²SCAN's gap, at 589 nm"]}, {"method": "r²SCAN+D3", "program": "our DFT code", "structure_from": "r²SCAN+D3", "calculation": "the dielectric response", "qualified_as": {"refractive index": "of the electrons alone, at long wavelengths; where the measurement's wavelength isn't given"}, "values": {"static permittivity": 5.49, "refractive index": 1.58}, "minus_measured": {"static permittivity": 0.16}, "vCPU_hours": 0.95, "longest_run": "Our DFT code, r²SCAN+D3 DFPT Γ-point phonons, permittivity and Born charges with their ground state (36 atoms, 3×3×3 k-mesh): 3.5 min on 16 vCPUs (AMD EPYC)"}, {"method": "r²SCAN+D4", "program": "our DFT code", "structure_from": "r²SCAN+D4", "calculation": "the dielectric response", "values": {"static permittivity": 5.51}, "minus_measured": {"static permittivity": 0.18}, "vCPU_hours": 0.7, "longest_run": "Our DFT code, r²SCAN+D4 finite-difference Γ-point phonons with their ground state (36 atoms, 3×3×3 k-mesh): 2.0 min on 16 vCPUs (AMD EPYC)", "time_is_shared_with": ["r²SCAN, of the electrons alone, at long wavelengths"]}, {"method": "r²SCAN+rVV10", "program": "our DFT code", "structure_from": "r²SCAN+rVV10", "calculation": "the dielectric response", "values": {"static permittivity": 5.37}, "minus_measured": {"static permittivity": 0.04}, "vCPU_hours": 1.9, "longest_run": "Our DFT code, r²SCAN+rVV10 finite-difference Γ-point phonons with their ground state (36 atoms, 3×3×3 k-mesh): 6.7 min on 16 vCPUs (AMD EPYC)", "time_is_shared_with": ["r²SCAN, of the electrons alone, at long wavelengths"]}, {"method": "r²SCAN, of the electrons alone, at long wavelengths", "program": "our DFT code", "structure_from": "r²SCAN+rVV10", "calculation": "the dielectric response", "qualified_as": {"refractive index": "where the measurement's wavelength isn't given"}, "values": {"refractive index": 1.59}, "vCPU_hours": 1.9, "longest_run": "Our DFT code, r²SCAN+rVV10 finite-difference Γ-point phonons with their ground state (36 atoms, 3×3×3 k-mesh): 6.7 min on 16 vCPUs (AMD EPYC)", "time_is_shared_with": ["r²SCAN+rVV10"]}, {"method": "r²SCAN, of the electrons alone, at long wavelengths", "program": "our DFT code", "structure_from": "r²SCAN+D4", "calculation": "the dielectric response", "qualified_as": {"refractive index": "where the measurement's wavelength isn't given"}, "values": {"refractive index": 1.58}, "vCPU_hours": 0.7, "longest_run": "Our DFT code, r²SCAN+D4 finite-difference Γ-point phonons with their ground state (36 atoms, 3×3×3 k-mesh): 2.0 min on 16 vCPUs (AMD EPYC)", "time_is_shared_with": ["r²SCAN+D4"]}, {"method": "r²SCAN, on the structure from r²SCAN, of the electrons alone, at long wavelengths", "program": "our DFT code", "structure_from": "r²SCAN", "calculation": "the electrons' response", "qualified_as": {"refractive index": "where the measurement's wavelength isn't given"}, "values": {"refractive index": 1.57}, "vCPU_hours": 0.21, "longest_run": "Our DFT code, r²SCAN DFPT permittivity and Born charges with their ground state (36 atoms, 3×3×3 k-mesh): 45 s on 16 vCPUs (AMD EPYC)"}], "hybrid functionals": [{"method": "B3LYP", "program": "our DFT code", "structure_from": "B3LYP", "calculation": "the dielectric response", "qualified_as": {"refractive index": "of the electrons alone, at long wavelengths; where the measurement's wavelength isn't given"}, "values": {"static permittivity": 6.54, "refractive index": 1.53}, "minus_measured": {"static permittivity": 1.21}, "vCPU_hours": 12, "longest_run": "Our DFT code, B3LYP DFPT Γ-point phonons with their ground state (36 atoms, 3×3×3 k-mesh): 22 min on 32 vCPUs (AMD EPYC)"}, {"method": "HSE06", "program": "our DFT code", "structure_from": "HSE06", "calculation": "the dielectric response", "qualified_as": {"refractive index": "of the electrons alone, at long wavelengths; where the measurement's wavelength isn't given"}, "values": {"static permittivity": 6.4, "refractive index": 1.53}, "minus_measured": {"static permittivity": 1.07}, "vCPU_hours": 15, "longest_run": "Our DFT code, HSE06 DFPT Γ-point phonons with their ground state (36 atoms, 3×3×3 k-mesh): 26 min on 32 vCPUs (Intel Xeon)"}, {"method": "HSE06+D3", "program": "our DFT code", "structure_from": "HSE06+D3", "calculation": "the dielectric response", "qualified_as": {"refractive index": "of the electrons alone, at long wavelengths; where the measurement's wavelength isn't given"}, "values": {"static permittivity": 5.8, "refractive index": 1.55}, "minus_measured": {"static permittivity": 0.47}, "vCPU_hours": 22, "longest_run": "Our DFT code, HSE06+D3 DFPT Γ-point phonons with their ground state (36 atoms, 3×3×3 k-mesh): 40 min on 32 vCPUs (Intel Xeon)"}, {"method": "HSE06, on the structure from r²SCAN, of the electrons alone, at long wavelengths", "program": "our DFT code", "structure_from": "r²SCAN", "calculation": "the electrons' response", "qualified_as": {"refractive index": "where the measurement's wavelength isn't given"}, "values": {"refractive index": 1.55}, "vCPU_hours": 0.83, "longest_run": "Our DFT code, HSE06 DFPT permittivity and Born charges with their ground state (36 atoms, 2×2×2 k-mesh): 2.5 min on 16 vCPUs (AMD EPYC)"}, {"method": "HSEsol", "program": "our DFT code", "structure_from": "HSEsol", "calculation": "the dielectric response", "qualified_as": {"refractive index": "of the electrons alone, at long wavelengths; where the measurement's wavelength isn't given"}, "values": {"static permittivity": 5.91, "refractive index": 1.56}, "minus_measured": {"static permittivity": 0.58}, "vCPU_hours": 15, "longest_run": "Our DFT code, HSEsol DFPT Γ-point phonons with their ground state (36 atoms, 3×3×3 k-mesh): 26 min on 32 vCPUs (AMD EPYC)"}, {"method": "PBE0", "program": "our DFT code", "structure_from": "PBE0", "calculation": "the dielectric response", "qualified_as": {"refractive index": "of the electrons alone, at long wavelengths; where the measurement's wavelength isn't given"}, "values": {"static permittivity": 6.36, "refractive index": 1.53}, "minus_measured": {"static permittivity": 1.03}, "vCPU_hours": 20, "longest_run": "Our DFT code, PBE0 DFPT Γ-point phonons with their ground state (36 atoms, 3×3×3 k-mesh): 36 min on 32 vCPUs (Intel Xeon)"}, {"method": "r²SCAN with independent particles and HSE06's gap, at 589 nm", "program": "our DFT code", "structure_from": "r²SCAN", "calculation": "an absorption spectrum", "qualified_as": {"refractive index": "where the measurement's wavelength isn't given"}, "values": {"refractive index": 1.66}, "vCPU_hours": 1.1, "longest_run": "Our DFT code, r²SCAN single point with independent-particle optics (36 atoms, 54 k-points, 123 empty bands): 6.2 min on 4 vCPUs (AMD EPYC)", "time_is_shared_with": ["r²SCAN with independent particles and HSE06's gap, at long wavelengths"]}, {"method": "r²SCAN with independent particles and HSE06's gap, at long wavelengths", "program": "our DFT code", "structure_from": "r²SCAN", "calculation": "an absorption spectrum", "qualified_as": {"refractive index": "where the measurement's wavelength isn't given"}, "values": {"refractive index": 1.64}, "vCPU_hours": 1.1, "longest_run": "Our DFT code, r²SCAN single point with independent-particle optics (36 atoms, 54 k-points, 123 empty bands): 6.2 min on 4 vCPUs (AMD EPYC)", "time_is_shared_with": ["r²SCAN with independent particles and HSE06's gap, at 589 nm"]}, {"method": "r²SCAN0", "program": "our DFT code", "structure_from": "r²SCAN0", "calculation": "the dielectric response", "qualified_as": {"refractive index": "of the electrons alone, at long wavelengths; where the measurement's wavelength isn't given"}, "values": {"static permittivity": 5.45, "refractive index": 1.53}, "minus_measured": {"static permittivity": 0.12}, "vCPU_hours": 15, "longest_run": "Our DFT code, r²SCAN0 DFPT Γ-point phonons with their ground state (36 atoms, 3×3×3 k-mesh): 26 min on 32 vCPUs (Intel Xeon)"}, {"method": "r²SCANh", "program": "our DFT code", "structure_from": "r²SCANh", "calculation": "the dielectric response", "qualified_as": {"refractive index": "of the electrons alone, at long wavelengths; where the measurement's wavelength isn't given"}, "values": {"static permittivity": 5.56, "refractive index": 1.55}, "minus_measured": {"static permittivity": 0.23}, "vCPU_hours": 17, "longest_run": "Our DFT code, r²SCANh DFPT Γ-point phonons with their ground state (36 atoms, 3×3×3 k-mesh): 30 min on 32 vCPUs (Intel Xeon)"}], "GW and the Bethe–Salpeter equation": [{"method": "r²SCAN with independent particles and G₀W₀'s gap, at 589 nm", "program": "our DFT code", "structure_from": "r²SCAN", "calculation": "an absorption spectrum", "qualified_as": {"refractive index": "where the measurement's wavelength isn't given"}, "notes": ["A shift to G₀W₀'s gap, with no excitons to draw the absorption back down, tends to make the index and its dispersion too low, most where the gap is wide."], "values": {"refractive index": 1.57}, "vCPU_hours": 7.7, "longest_run": "Our DFT code, G₀W₀@r²SCAN quasiparticle energies with their ground state (36 atoms, 2×2×2 k-mesh, 1,177 bands, 100 eV screening cutoff): 10 min on 4 vCPUs (AMD EPYC)", "time_is_shared_with": ["r²SCAN with independent particles and G₀W₀'s gap, at long wavelengths"]}, {"method": "r²SCAN with independent particles and G₀W₀'s gap, at long wavelengths", "program": "our DFT code", "structure_from": "r²SCAN", "calculation": "an absorption spectrum", "qualified_as": {"refractive index": "where the measurement's wavelength isn't given"}, "notes": ["A shift to G₀W₀'s gap, with no excitons to draw the absorption back down, tends to make the index and its dispersion too low, most where the gap is wide."], "values": {"refractive index": 1.56}, "vCPU_hours": 7.7, "longest_run": "Our DFT code, G₀W₀@r²SCAN quasiparticle energies with their ground state (36 atoms, 2×2×2 k-mesh, 1,177 bands, 100 eV screening cutoff): 10 min on 4 vCPUs (AMD EPYC)", "time_is_shared_with": ["r²SCAN with independent particles and G₀W₀'s gap, at 589 nm"]}]}}